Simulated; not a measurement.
{"formula": "CsF", "space_group": "Fm-3m", "property": "thermal expansion", "units": {"linear thermal expansion": "10⁻⁶/K"}, "notes": ["The starting structure is a measured one from the Crystallography Open Database, with 2 atoms in the primitive cell.", "A method without structure_from relaxed the crystal itself. Its time sums all of its runs on this crystal, with any search of magnetic orders. A method with structure_from starts from that ground state, whose runs its time leaves out, and so does one with relaxed_again_from, which then relaxes the crystal by its own method. Runs on elements and free atoms, which many crystals share, are mostly left out too. Machines differ, so like runs' times can differ severalfold. K-points are counted before symmetry."], "notes_on_several_methods": [{"methods": "all", "note": "This first-order formula was chosen here over the full quasi-harmonic one because it matched measured expansions better, and this crystal may have been among those compared."}], "measured": [{"quantity": "linear thermal expansion", "value": 32, "conditions": "at room temperature", "source": "quoted by Li, Journal of Physical and Chemical Reference Data, 1976"}, {"quantity": "Grüneisen parameter", "value": 1.49, "conditions": "at 298 K", "source": "quoted by Belomestnykh et al., 2004"}], "calculated": {"learned potentials": [{"method": "PET-MAD, quasi-harmonic to first order, on a structure that the potential relaxed and DFT didn't, at 300 K", "program": "the learned potential PET-MAD", "relaxed_again_from": "r²SCAN", "calculation": "quasi-harmonic phonons in a learned potential", "values": {"linear thermal expansion": 28.9, "Grüneisen parameter": 1.37}, "minus_measured": {"linear thermal expansion": -3.1, "Grüneisen parameter": -0.12}, "vCPU_hours": 0.06, "longest_run": "The learned potential PET-MAD, relaxation, and quasi-harmonic phonons in supercells (2-atom unit cell): 37 s on 4 vCPUs (AMD EPYC)"}, {"method": "PET-OMAD, quasi-harmonic to first order, on a structure that the potential relaxed and DFT didn't, at 300 K", "program": "the learned potential PET-OMAD", "relaxed_again_from": "r²SCAN", "calculation": "quasi-harmonic phonons in a learned potential", "values": {"linear thermal expansion": 39.6, "Grüneisen parameter": 1.84}, "minus_measured": {"linear thermal expansion": 7.6, "Grüneisen parameter": 0.35}, "vCPU_hours": 0.042, "longest_run": "The learned potential PET-OMAD, relaxation, and quasi-harmonic phonons in supercells (2-atom unit cell): 29 s on 4 vCPUs (AMD EPYC)"}, {"method": "PET-OMat, quasi-harmonic to first order, on a structure that the potential relaxed and DFT didn't, at 300 K", "program": "the learned potential PET-OMat", "relaxed_again_from": "r²SCAN", "calculation": "quasi-harmonic phonons in a learned potential", "values": {"linear thermal expansion": 43.3, "Grüneisen parameter": 1.88}, "minus_measured": {"linear thermal expansion": 11.3, "Grüneisen parameter": 0.39}, "vCPU_hours": 0.052, "longest_run": "The learned potential PET-OMat, relaxation, and quasi-harmonic phonons in supercells (2-atom unit cell): 34 s on 4 vCPUs (AMD EPYC)"}], "GGAs": [{"method": "PBEsol, quasi-harmonic to first order, at 300 K, on the crystal relaxed again in that", "program": "The DFT code; the learned potential PET-OMAD; the learned potential PET-MAD; the learned potential PET-OMat", "relaxed_again_from": "r²SCAN", "calculation": "quasi-harmonic phonons", "notes": ["Learned potentials only chose its wavevectors and screened its stability."], "values": {"linear thermal expansion": 37.9, "Grüneisen parameter": 1.84}, "minus_measured": {"linear thermal expansion": 5.9, "Grüneisen parameter": 0.35}, "vCPU_hours": 0.5, "longest_run": "PBEsol single point (12 atoms, 36 k-points): 27 s on 4 vCPUs (Intel Xeon)"}], "meta-GGAs": [{"method": "r²SCAN, quasi-harmonic to first order, at 300 K", "program": "The DFT code; the learned potential PET-OMAD; the learned potential PET-MAD; the learned potential PET-OMat", "structure_from": "r²SCAN", "calculation": "quasi-harmonic phonons", "notes": ["Learned potentials only chose its wavevectors and screened its stability."], "values": {"linear thermal expansion": 33.7, "Grüneisen parameter": 1.71}, "minus_measured": {"linear thermal expansion": 1.7, "Grüneisen parameter": 0.22}, "vCPU_hours": 1.5, "longest_run": "r²SCAN single point (12 atoms, 3×3×3 k-mesh): 85 s on 4 vCPUs (Intel Xeon)"}]}}